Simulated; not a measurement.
{"formula": "CoB", "space_group": "Pnma", "property": "magnetic order and moments", "units": {}, "notes": ["The measured volume is a single paper's, mostly at room temperature, and other papers' can differ from it by 1 or 2%.", "The starting structure is a measured one from the Crystallography Open Database, with 8 atoms in the primitive cell.", "Each ground state has the lowest of a few collinear magnetic orders, which needn't be the real crystal's.", "A method without structure_from relaxed the crystal itself. Its time sums all of its runs on this crystal, with any search of magnetic orders. A method with structure_from starts from that ground state, whose runs its time leaves out, and so does one with relaxed_again_from, which then relaxes the crystal by its own method. Runs on elements and free atoms, which many crystals share, are mostly left out too. Machines differ, so like runs' times can differ severalfold. K-points are counted before symmetry."], "measured": [{"quantity": "magnetic order", "value": "none", "source": "quoted by Snarski-Adamski and Werwiński, arXiv:2403.00138, 2024"}], "calculated": {"the local density approximation": [{"method": "LDA, among collinear orders", "program": "our DFT code", "values": {"magnetic order": "none"}, "volume_above_measured_percent": -6.7, "vCPU_hours": 0.26, "longest_run": "Our DFT code, LDA single point with band energies (8 atoms, 756 k-points, bands at 550 k-points): 13 s on 4 vCPUs (AMD EPYC)"}], "GGAs": [{"method": "AM05, among collinear orders", "program": "VASP 6.6.1", "values": {"magnetic order": "none"}, "volume_above_measured_percent": -4.7}, {"method": "BLYP, among collinear orders", "program": "our DFT code", "values": {"magnetic order": "none"}, "volume_above_measured_percent": 2.4, "vCPU_hours": 0.2, "longest_run": "Our DFT code, BLYP relaxation (8 atoms, 600 k-points, 8 steps): 15 s on 4 vCPUs (AMD EPYC)"}, {"method": "PBE, among collinear orders", "program": "VASP 6.6.1", "values": {"magnetic order": "none"}, "volume_above_measured_percent": -1.4}, {"method": "PBE, among collinear orders", "program": "our DFT code", "values": {"magnetic order": "none"}, "volume_above_measured_percent": -1.5, "vCPU_hours": 0.24, "longest_run": "Our DFT code, PBE relaxation (8 atoms, 600 k-points, 10 steps): 16 s on 4 vCPUs (AMD EPYC)"}, {"method": "PBEsol, among collinear orders", "program": "our DFT code", "values": {"magnetic order": "none"}, "volume_above_measured_percent": -4.3, "vCPU_hours": 0.24, "longest_run": "Our DFT code, PBEsol relaxation (8 atoms, 600 k-points, 10 steps): 16 s on 4 vCPUs (AMD EPYC)"}, {"method": "PBEsol, among collinear orders", "program": "VASP 6.6.1", "values": {"magnetic order": "none"}, "volume_above_measured_percent": -4.2}, {"method": "revPBE, among collinear orders", "program": "our DFT code", "values": {"magnetic order": "none"}, "volume_above_measured_percent": -0.1, "vCPU_hours": 0.19, "longest_run": "Our DFT code, revPBE relaxation (8 atoms, 600 k-points, 7 steps): 15 s on 4 vCPUs (AMD EPYC)"}, {"method": "RPBE, among collinear orders", "program": "our DFT code", "values": {"magnetic order": "none"}, "volume_above_measured_percent": 0.4, "vCPU_hours": 0.2, "longest_run": "Our DFT code, RPBE single point (16 atoms, 240 k-points, spin-polarised, light settings): 15 s on 4 vCPUs (AMD EPYC)"}], "GGAs with dispersion forces": [{"method": "BEEF-vdW, among collinear orders", "program": "VASP 6.6.1", "values": {"magnetic order": "none"}, "volume_above_measured_percent": -0.7}, {"method": "optB86b-vdW, among collinear orders", "program": "VASP 6.6.1", "values": {"magnetic order": "none"}, "volume_above_measured_percent": -2.4}, {"method": "optB88-vdW, among collinear orders", "program": "VASP 6.6.1", "values": {"magnetic order": "none"}, "volume_above_measured_percent": -1.0}, {"method": "PBE+D3, among collinear orders", "program": "our DFT code", "values": {"magnetic order": "none"}, "volume_above_measured_percent": -4.0, "vCPU_hours": 0.24, "longest_run": "Our DFT code, PBE+D3 relaxation (8 atoms, 600 k-points, 11 steps): 15 s on 4 vCPUs (AMD EPYC)"}, {"method": "rev-vdW-DF2, among collinear orders", "program": "VASP 6.6.1", "values": {"magnetic order": "none"}, "volume_above_measured_percent": -2.4}, {"method": "revPBE+D3, among collinear orders", "program": "our DFT code", "values": {"magnetic order": "none"}, "volume_above_measured_percent": -5.1, "vCPU_hours": 0.25, "longest_run": "Our DFT code, revPBE+D3 relaxation (8 atoms, 600 k-points, 10 steps): 17 s on 4 vCPUs (AMD EPYC)"}, {"method": "rVV10, among collinear orders", "program": "VASP 6.6.1", "values": {"magnetic order": "none"}, "volume_above_measured_percent": -0.3}, {"method": "vdW-DF-cx, among collinear orders", "program": "VASP 6.6.1", "values": {"magnetic order": "none"}, "volume_above_measured_percent": -3.1}, {"method": "vdW-DF2, among collinear orders", "program": "VASP 6.6.1", "values": {"magnetic order": "none"}, "volume_above_measured_percent": 3.8}, {"method": "vdW-DF3-opt2, among collinear orders", "program": "VASP 6.6.1", "values": {"magnetic order": "none"}, "volume_above_measured_percent": -2.7}], "meta-GGAs": [{"method": "LAK, among collinear orders", "program": "VASP 6.6.1", "values": {"magnetic order": "antiferromagnetic"}, "volume_above_measured_percent": 0.9}, {"method": "MS2, among collinear orders", "program": "VASP 6.6.1", "notes": ["In our tests on magnetic metals, MS2's runs in VASP on one structure settled in states up to 0.17 eV per atom apart."], "values": {"magnetic order": "antiferromagnetic"}, "volume_above_measured_percent": -3.1}, {"method": "revTPSS, among collinear orders", "program": "VASP 6.6.1", "values": {"magnetic order": "none"}, "volume_above_measured_percent": -4.4}, {"method": "r²SCAN+D3, among collinear orders", "program": "our DFT code", "values": {"magnetic order": "none"}, "volume_above_measured_percent": -5.0, "vCPU_hours": 0.35, "longest_run": "Our DFT code, r²SCAN+D3 single point (8 atoms, 540 k-points, spin-polarised, light settings): 15 s on 4 vCPUs (AMD EPYC)"}, {"method": "r²SCAN+D4, among collinear orders", "program": "our DFT code", "values": {"magnetic order": "none"}, "volume_above_measured_percent": -4.7, "vCPU_hours": 0.43, "longest_run": "Our DFT code, r²SCAN+D4 single point (8 atoms, 540 k-points, spin-polarised, light settings): 18 s on 4 vCPUs (AMD EPYC)"}, {"method": "r²SCAN+rVV10, among collinear orders", "program": "our DFT code", "values": {"magnetic order": "none"}, "volume_above_measured_percent": -4.4, "vCPU_hours": 0.39, "longest_run": "Our DFT code, r²SCAN+rVV10 single point (8 atoms, 540 k-points, spin-polarised, light settings): 18 s on 4 vCPUs (AMD EPYC)"}, {"method": "r²SCAN, among collinear orders", "program": "our DFT code", "values": {"magnetic order": "none"}, "volume_above_measured_percent": -3.9, "vCPU_hours": 0.35, "longest_run": "Our DFT code, r²SCAN single point (8 atoms, 504 k-points, spin-polarised, light settings): 17 s on 4 vCPUs (AMD EPYC)"}, {"method": "r²SCAN, among collinear orders", "program": "VASP 6.6.1", "values": {"magnetic order": "none"}, "volume_above_measured_percent": -3.9}, {"method": "r²SCAN, among collinear orders", "program": "ABINIT 10.8.3", "values": {"magnetic order": "none"}, "volume_above_measured_percent": -3.5}, {"method": "r²SCAN-L, among collinear orders", "program": "VASP 6.6.1", "values": {"magnetic order": "none"}, "volume_above_measured_percent": -2.1}], "hybrid functionals": [{"method": "B3LYP, among a few collinear orders from r²SCAN's search", "program": "our DFT code", "values": {"magnetic order": "none"}, "volume_above_measured_percent": -2.3, "vCPU_hours": 1.4, "longest_run": "Our DFT code, B3LYP single point (8 atoms, 250 k-points, spin-polarised): 93 s on 16 vCPUs (AMD EPYC)"}, {"method": "HSE06+D3, among a few collinear orders from r²SCAN's search", "program": "our DFT code", "values": {"magnetic order": "none"}, "volume_above_measured_percent": -8.2, "vCPU_hours": 4.0, "longest_run": "Our DFT code, HSE06+D3 relaxation (8 atoms, 250 k-points, 8 steps): 5.7 min on 16 vCPUs (AMD EPYC)"}, {"method": "HSE06, among a few collinear orders from r²SCAN's search", "program": "our DFT code", "values": {"magnetic order": "none"}, "volume_above_measured_percent": -5.6, "vCPU_hours": 2.8, "longest_run": "Our DFT code, HSE06 single point with band energies (8 atoms, 324 k-points, bands at 9 k-points): 1.9 min on 16 vCPUs (Intel Xeon)"}, {"method": "HSEsol, among a few collinear orders from r²SCAN's search", "program": "our DFT code", "values": {"magnetic order": "none"}, "volume_above_measured_percent": -7.4, "vCPU_hours": 2.2, "longest_run": "Our DFT code, HSEsol relaxation (8 atoms, 250 k-points, 8 steps): 2.4 min on 16 vCPUs (AMD EPYC)"}, {"method": "PBE0, among a few collinear orders from r²SCAN's search", "program": "our DFT code", "values": {"magnetic order": "none"}, "volume_above_measured_percent": -5.7, "vCPU_hours": 1.3, "longest_run": "Our DFT code, PBE0 single point, with its SCF unconverged (8 atoms, 250 k-points, spin-polarised): 59 s on 16 vCPUs (AMD EPYC)"}, {"method": "r²SCAN0, among a few collinear orders from r²SCAN's search", "program": "our DFT code", "qualified_as": {"magnetic order": "its energy against the other sort of order wasn't established"}, "values": {"magnetic order": "ferromagnetic"}, "volume_above_measured_percent": -1.8, "vCPU_hours": 9.8, "longest_run": "Our DFT code, r²SCAN0 relaxation (8 atoms, 250 k-points, spin-polarised, 11 steps): 18 min on 16 vCPUs (AMD EPYC)"}, {"method": "r²SCANh, among a few collinear orders from r²SCAN's search", "program": "our DFT code", "values": {"magnetic order": "none"}, "volume_above_measured_percent": -5.3, "vCPU_hours": 2.9, "longest_run": "Our DFT code, r²SCANh single point (8 atoms, 250 k-points, spin-polarised): 5.5 min on 16 vCPUs (AMD EPYC)"}]}, "without_a_value": [{"methods": ["SCAN in VASP"], "why": "Our set-up doesn't run it."}, {"methods": ["PBE+U in our DFT code"], "why": "Our set-up doesn't run it: PBE+U's Hubbard U and elements' energies were fitted to oxides, and don't hold in an alloy."}, {"methods": ["OFR2 in VASP"], "why": "Our set-up doesn't run it."}]}